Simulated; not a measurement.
{"formula": "Cs2AgBiCl6", "space_group": "Fm-3m", "property": "cell", "units": {"volume": "Å³ per atom", "a": "Å"}, "notes": ["The measured volume is a single paper's, mostly at room temperature, and other papers' can differ from it by 1 or 2%.", "A calculated cell leaves out zero-point and thermal expansion, unless its method names them.", "The starting structure is a measured one from the Crystallography Open Database, with 10 atoms in the primitive cell.", "A method without structure_from relaxed the crystal itself. Its time sums all of its runs on this crystal, with any search of magnetic orders. A method with structure_from starts from that ground state, whose runs its time leaves out, and so does one with relaxed_again_from, which then relaxes the crystal by its own method. Runs on elements and free atoms, which many crystals share, are mostly left out too. Machines differ, so like runs' times can differ severalfold. K-points are counted before symmetry."], "measured": [{"quantity": "volume", "value": 31.43, "conditions": "at an unlisted temperature", "source": "Gao et al., RSC Advances, 2024; COD 7249637"}, {"quantity": "a", "value": 10.793, "conditions": "at an unlisted temperature", "source": "Gao et al., RSC Advances, 2024; COD 7249637"}], "calculated": {"the local density approximation": [{"method": "LDA", "program": "our DFT code", "values": {"volume": 28.83, "a": 10.487}, "minus_measured": {"volume": -2.6, "a": -0.306}, "volume_above_measured_percent": -8.3, "vCPU_hours": 0.02, "longest_run": "Our DFT code, LDA relaxation (10 atoms, 3×3×3 k-mesh, 5 steps): 7 s on 4 vCPUs (AMD EPYC)"}], "GGAs": [{"method": "AM05", "program": "VASP 6.6.1", "values": {"volume": 31.48, "a": 10.799}, "minus_measured": {"volume": 0.05, "a": 0.006}, "volume_above_measured_percent": 0.2}, {"method": "BLYP", "program": "our DFT code", "values": {"volume": 35.14, "a": 11.202}, "minus_measured": {"volume": 3.71, "a": 0.409}, "volume_above_measured_percent": 11.8, "vCPU_hours": 0.043, "longest_run": "Our DFT code, BLYP relaxation (10 atoms, 3×3×3 k-mesh, 5 steps): 8 s on 4 vCPUs (AMD EPYC)"}, {"method": "PBE", "program": "VASP 6.6.1", "values": {"volume": 32.79, "a": 10.947}, "minus_measured": {"volume": 1.36, "a": 0.154}, "volume_above_measured_percent": 4.3}, {"method": "PBE", "program": "our DFT code", "values": {"volume": 32.85, "a": 10.953}, "minus_measured": {"volume": 1.42, "a": 0.16}, "volume_above_measured_percent": 4.5, "vCPU_hours": 0.047, "longest_run": "Our DFT code, PBE relaxation (10 atoms, 3×3×3 k-mesh, 5 steps): 8 s on 4 vCPUs (Intel Xeon)"}, {"method": "PBEsol", "program": "our DFT code", "values": {"volume": 30.44, "a": 10.678}, "minus_measured": {"volume": -0.99, "a": -0.115}, "volume_above_measured_percent": -3.2, "vCPU_hours": 0.034, "longest_run": "Our DFT code, PBEsol relaxation (10 atoms, 3×3×3 k-mesh, 5 steps): 8 s on 4 vCPUs (Intel Xeon)"}, {"method": "PBEsol", "program": "VASP 6.6.1", "values": {"volume": 30.38, "a": 10.671}, "minus_measured": {"volume": -1.05, "a": -0.122}, "volume_above_measured_percent": -3.3}, {"method": "revPBE", "program": "our DFT code", "values": {"volume": 35.11, "a": 11.199}, "minus_measured": {"volume": 3.68, "a": 0.406}, "volume_above_measured_percent": 11.7, "vCPU_hours": 0.051, "longest_run": "Our DFT code, revPBE relaxation (10 atoms, 3×3×3 k-mesh, 5 steps): 10 s on 4 vCPUs (Intel Xeon)"}, {"method": "RPBE", "program": "our DFT code", "values": {"volume": 35.83, "a": 11.275}, "minus_measured": {"volume": 4.4, "a": 0.482}, "volume_above_measured_percent": 14.0, "vCPU_hours": 0.041, "longest_run": "Our DFT code, RPBE relaxation (10 atoms, 3×3×3 k-mesh, 6 steps): 9 s on 4 vCPUs (AMD EPYC)"}], "GGAs with dispersion forces": [{"method": "BEEF-vdW", "program": "VASP 6.6.1", "values": {"volume": 34.22, "a": 11.103}, "minus_measured": {"volume": 2.79, "a": 0.31}, "volume_above_measured_percent": 8.9}, {"method": "optB86b-vdW", "program": "VASP 6.6.1", "values": {"volume": 31.04, "a": 10.748}, "minus_measured": {"volume": -0.39, "a": -0.045}, "volume_above_measured_percent": -1.2}, {"method": "optB88-vdW", "program": "VASP 6.6.1", "values": {"volume": 31.46, "a": 10.796}, "minus_measured": {"volume": 0.03, "a": 0.003}, "volume_above_measured_percent": 0.1}, {"method": "PBE+D3", "program": "our DFT code", "values": {"volume": 31.52, "a": 10.803}, "minus_measured": {"volume": 0.09, "a": 0.01}, "volume_above_measured_percent": 0.3, "vCPU_hours": 0.029, "longest_run": "Our DFT code, PBE+D3 relaxation (10 atoms, 3×3×3 k-mesh, 4 steps): 6 s on 4 vCPUs (AMD EPYC)"}, {"method": "rev-vdW-DF2", "program": "VASP 6.6.1", "values": {"volume": 31.24, "a": 10.771}, "minus_measured": {"volume": -0.19, "a": -0.022}, "volume_above_measured_percent": -0.6}, {"method": "revPBE+D3", "program": "our DFT code", "values": {"volume": 32.12, "a": 10.871}, "minus_measured": {"volume": 0.69, "a": 0.078}, "volume_above_measured_percent": 2.2, "vCPU_hours": 0.038, "longest_run": "Our DFT code, revPBE+D3 relaxation (10 atoms, 3×3×3 k-mesh, 5 steps): 10 s on 4 vCPUs (Intel Xeon)"}, {"method": "rVV10", "program": "VASP 6.6.1", "values": {"volume": 31.65, "a": 10.818}, "minus_measured": {"volume": 0.22, "a": 0.025}, "volume_above_measured_percent": 0.7}, {"method": "vdW-DF-cx", "program": "VASP 6.6.1", "values": {"volume": 30.79, "a": 10.719}, "minus_measured": {"volume": -0.64, "a": -0.074}, "volume_above_measured_percent": -2.1}, {"method": "vdW-DF2", "program": "VASP 6.6.1", "values": {"volume": 34.24, "a": 11.106}, "minus_measured": {"volume": 2.81, "a": 0.313}, "volume_above_measured_percent": 8.9}, {"method": "vdW-DF3-opt2", "program": "VASP 6.6.1", "values": {"volume": 30.85, "a": 10.725}, "minus_measured": {"volume": -0.58, "a": -0.068}, "volume_above_measured_percent": -1.9}], "meta-GGAs": [{"method": "LAK", "program": "VASP 6.6.1", "values": {"volume": 32.45, "a": 10.908}, "minus_measured": {"volume": 1.02, "a": 0.115}, "volume_above_measured_percent": 3.2}, {"method": "MS2", "program": "VASP 6.6.1", "values": {"volume": 31.57, "a": 10.809}, "minus_measured": {"volume": 0.14, "a": 0.016}, "volume_above_measured_percent": 0.4}, {"method": "revTPSS", "program": "VASP 6.6.1", "values": {"volume": 31.94, "a": 10.851}, "minus_measured": {"volume": 0.51, "a": 0.058}, "volume_above_measured_percent": 1.6}, {"method": "r²SCAN", "program": "our DFT code", "values": {"volume": 31.65, "a": 10.818}, "minus_measured": {"volume": 0.22, "a": 0.025}, "volume_above_measured_percent": 0.7, "vCPU_hours": 0.048, "longest_run": "Our DFT code, r²SCAN relaxation (10 atoms, 3×3×3 k-mesh, 3 steps): 9 s on 4 vCPUs (Intel Xeon)"}, {"method": "r²SCAN", "program": "VASP 6.6.1", "values": {"volume": 31.6, "a": 10.813}, "minus_measured": {"volume": 0.17, "a": 0.02}, "volume_above_measured_percent": 0.5}, {"method": "r²SCAN", "program": "ABINIT 10.8.3", "values": {"volume": 31.73, "a": 10.827}, "minus_measured": {"volume": 0.3, "a": 0.034}, "volume_above_measured_percent": 0.9}, {"method": "r²SCAN+D3", "program": "our DFT code", "values": {"volume": 31.04, "a": 10.748}, "minus_measured": {"volume": -0.39, "a": -0.045}, "volume_above_measured_percent": -1.3, "vCPU_hours": 0.042, "longest_run": "Our DFT code, r²SCAN+D3 relaxation (10 atoms, 3×3×3 k-mesh, 5 steps): 12 s on 4 vCPUs (AMD EPYC)"}, {"method": "r²SCAN+D4", "program": "our DFT code", "values": {"volume": 31.23, "a": 10.77}, "minus_measured": {"volume": -0.2, "a": -0.023}, "volume_above_measured_percent": -0.6, "vCPU_hours": 0.043, "longest_run": "Our DFT code, r²SCAN+D4 relaxation (10 atoms, 3×3×3 k-mesh, 5 steps): 16 s on 4 vCPUs (Intel Xeon)"}, {"method": "r²SCAN+rVV10", "program": "our DFT code", "values": {"volume": 30.79, "a": 10.719}, "minus_measured": {"volume": -0.64, "a": -0.074}, "volume_above_measured_percent": -2.0, "vCPU_hours": 0.088, "longest_run": "Our DFT code, r²SCAN+rVV10 relaxation (10 atoms, 3×3×3 k-mesh, 5 steps): 27 s on 4 vCPUs (AMD EPYC)"}, {"method": "r²SCAN-L", "program": "VASP 6.6.1", "values": {"volume": 31.59, "a": 10.811}, "minus_measured": {"volume": 0.16, "a": 0.018}, "volume_above_measured_percent": 0.5}, {"method": "SCAN", "program": "VASP 6.6.1", "values": {"volume": 31.27, "a": 10.775}, "minus_measured": {"volume": -0.16, "a": -0.018}, "volume_above_measured_percent": -0.5}], "hybrid functionals": [{"method": "B3LYP", "program": "our DFT code", "values": {"volume": 34.14, "a": 11.095}, "minus_measured": {"volume": 2.71, "a": 0.302}, "volume_above_measured_percent": 8.6, "vCPU_hours": 0.36, "longest_run": "Our DFT code, B3LYP relaxation (10 atoms, 16 k-points, 5 steps): 44 s on 16 vCPUs (AMD EPYC)"}, {"method": "HSE06", "program": "our DFT code", "values": {"volume": 32.32, "a": 10.893}, "minus_measured": {"volume": 0.89, "a": 0.1}, "volume_above_measured_percent": 2.8, "vCPU_hours": 0.36, "longest_run": "Our DFT code, HSE06 relaxation (10 atoms, 16 k-points, 4 steps): 30 s on 16 vCPUs (AMD EPYC)"}, {"method": "HSE06", "program": "VASP 6.6.1", "values": {"volume": 32.6, "a": 10.925}, "minus_measured": {"volume": 1.17, "a": 0.132}, "volume_above_measured_percent": 3.7}, {"method": "HSE06+D3", "program": "our DFT code", "values": {"volume": 30.71, "a": 10.71}, "minus_measured": {"volume": -0.72, "a": -0.083}, "volume_above_measured_percent": -2.3, "vCPU_hours": 0.38, "longest_run": "Our DFT code, HSE06+D3 relaxation (10 atoms, 16 k-points, 4 steps): 32 s on 16 vCPUs (AMD EPYC)"}, {"method": "HSEsol", "program": "our DFT code", "values": {"volume": 30.65, "a": 10.702}, "minus_measured": {"volume": -0.78, "a": -0.091}, "volume_above_measured_percent": -2.5, "vCPU_hours": 0.37, "longest_run": "Our DFT code, HSEsol single point with band energies (10 atoms, 3×3×3 k-mesh, bands at 3 k-points): 41 s on 16 vCPUs (Intel Xeon)"}, {"method": "PBE0", "program": "our DFT code", "values": {"volume": 32.36, "a": 10.898}, "minus_measured": {"volume": 0.93, "a": 0.105}, "volume_above_measured_percent": 2.9, "vCPU_hours": 0.24, "longest_run": "Our DFT code, PBE0 relaxation (10 atoms, 16 k-points, 5 steps): 24 s on 16 vCPUs (Intel Xeon)"}, {"method": "r²SCAN0", "program": "our DFT code", "values": {"volume": 31.53, "a": 10.804}, "minus_measured": {"volume": 0.1, "a": 0.011}, "volume_above_measured_percent": 0.3, "vCPU_hours": 0.31, "longest_run": "Our DFT code, r²SCAN0 relaxation (10 atoms, 16 k-points, 4 steps): 32 s on 16 vCPUs (AMD EPYC)"}, {"method": "r²SCANh", "program": "our DFT code", "values": {"volume": 31.6, "a": 10.812}, "minus_measured": {"volume": 0.17, "a": 0.019}, "volume_above_measured_percent": 0.5, "vCPU_hours": 0.31, "longest_run": "Our DFT code, r²SCANh relaxation (10 atoms, 16 k-points, 4 steps): 32 s on 16 vCPUs (AMD EPYC)"}]}, "without_a_value": [{"methods": ["OFR2 in VASP"], "why": "Our set-up doesn't run it."}]}